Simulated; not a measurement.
{"formula": "Cu2ZnSiS4", "space_group": "Pmn2_1", "property": "cell", "units": {"volume": "Å³ per atom", "a": "Å", "b": "Å", "c": "Å"}, "notes": ["The measured volume is a single paper's, mostly at room temperature, and other papers' can differ from it by 1 or 2%.", "A calculated cell leaves out zero-point and thermal expansion, unless its method names them.", "The starting structure is a measured one from the Crystallography Open Database, with 16 atoms in the primitive cell.", "A method without structure_from relaxed the crystal itself. Its time sums all of its runs on this crystal, with any search of magnetic orders. A method with structure_from starts from that ground state, whose runs its time leaves out, and so does one with relaxed_again_from, which then relaxes the crystal by its own method. Runs on elements and free atoms, which many crystals share, are mostly left out too. Machines differ, so like runs' times can differ severalfold. K-points are counted before symmetry."], "measured": [{"quantity": "volume", "value": 18.26, "conditions": "at an unlisted temperature", "source": "Rosmus and Aitken, Acta Crystallographica E, 2011; COD 2229829"}, {"quantity": "a", "value": 7.437, "conditions": "at an unlisted temperature", "source": "Rosmus and Aitken, Acta Crystallographica E, 2011; COD 2229829"}, {"quantity": "b", "value": 6.4, "conditions": "at an unlisted temperature", "source": "Rosmus and Aitken, Acta Crystallographica E, 2011; COD 2229829"}, {"quantity": "c", "value": 6.139, "conditions": "at an unlisted temperature", "source": "Rosmus and Aitken, Acta Crystallographica E, 2011; COD 2229829"}], "calculated": {"the local density approximation": [{"method": "LDA", "program": "our DFT code", "values": {"volume": 17.01, "a": 7.202, "b": 6.285, "c": 6.014}, "minus_measured": {"volume": -1.25, "a": -0.235, "b": -0.115, "c": -0.125}, "volume_above_measured_percent": -6.8, "vCPU_hours": 0.074, "longest_run": "Our DFT code, LDA single point with band energies (16 atoms, 36 k-points, bands at 72 k-points): 20 s on 4 vCPUs (AMD EPYC)"}], "GGAs": [{"method": "AM05", "program": "VASP 6.6.1", "values": {"volume": 17.65, "a": 7.296, "b": 6.366, "c": 6.08}, "minus_measured": {"volume": -0.61, "a": -0.141, "b": -0.034, "c": -0.059}, "volume_above_measured_percent": -3.3}, {"method": "BLYP", "program": "our DFT code", "values": {"volume": 19.53, "a": 7.529, "b": 6.61, "c": 6.28}, "minus_measured": {"volume": 1.27, "a": 0.092, "b": 0.21, "c": 0.141}, "volume_above_measured_percent": 7.0, "vCPU_hours": 0.14, "longest_run": "Our DFT code, BLYP relaxation (16 atoms, 36 k-points, 6 steps): 16 s on 4 vCPUs (AMD EPYC)"}, {"method": "PBE", "program": "VASP 6.6.1", "values": {"volume": 18.41, "a": 7.389, "b": 6.467, "c": 6.165}, "minus_measured": {"volume": 0.15, "a": -0.048, "b": 0.067, "c": 0.026}, "volume_above_measured_percent": 0.8}, {"method": "PBE", "program": "our DFT code", "values": {"volume": 18.39, "a": 7.384, "b": 6.466, "c": 6.164}, "minus_measured": {"volume": 0.13, "a": -0.053, "b": 0.066, "c": 0.025}, "volume_above_measured_percent": 0.7, "vCPU_hours": 0.096, "longest_run": "Our DFT code, PBE single point with band energies (16 atoms, 36 k-points, bands at 72 k-points): 27 s on 4 vCPUs (AMD EPYC)"}, {"method": "PBEsol", "program": "our DFT code", "values": {"volume": 17.54, "a": 7.272, "b": 6.353, "c": 6.074}, "minus_measured": {"volume": -0.72, "a": -0.165, "b": -0.047, "c": -0.065}, "volume_above_measured_percent": -4.0, "vCPU_hours": 0.08, "longest_run": "Our DFT code, PBEsol single point with band energies (16 atoms, 36 k-points, bands at 72 k-points): 23 s on 4 vCPUs (AMD EPYC)"}, {"method": "PBEsol", "program": "VASP 6.6.1", "values": {"volume": 17.57, "a": 7.282, "b": 6.353, "c": 6.076}, "minus_measured": {"volume": -0.69, "a": -0.155, "b": -0.047, "c": -0.063}, "volume_above_measured_percent": -3.8}, {"method": "revPBE", "program": "our DFT code", "values": {"volume": 18.87, "a": 7.447, "b": 6.528, "c": 6.212}, "minus_measured": {"volume": 0.61, "a": 0.01, "b": 0.128, "c": 0.073}, "volume_above_measured_percent": 3.4, "vCPU_hours": 0.096, "longest_run": "Our DFT code, revPBE single point with band energies (16 atoms, 36 k-points, bands at 72 k-points): 27 s on 4 vCPUs (AMD EPYC)"}, {"method": "RPBE", "program": "our DFT code", "values": {"volume": 19.07, "a": 7.471, "b": 6.553, "c": 6.231}, "minus_measured": {"volume": 0.81, "a": 0.034, "b": 0.153, "c": 0.092}, "volume_above_measured_percent": 4.4, "vCPU_hours": 0.083, "longest_run": "Our DFT code, RPBE single point with band energies (16 atoms, 36 k-points, bands at 72 k-points): 21 s on 4 vCPUs (AMD EPYC)"}], "GGAs with dispersion forces": [{"method": "BEEF-vdW", "program": "VASP 6.6.1", "values": {"volume": 18.76, "a": 7.416, "b": 6.52, "c": 6.208}, "minus_measured": {"volume": 0.5, "a": -0.021, "b": 0.12, "c": 0.069}, "volume_above_measured_percent": 2.7}, {"method": "optB86b-vdW", "program": "VASP 6.6.1", "values": {"volume": 18.05, "a": 7.329, "b": 6.42, "c": 6.138}, "minus_measured": {"volume": -0.21, "a": -0.108, "b": 0.02, "c": -0.001}, "volume_above_measured_percent": -1.2}, {"method": "optB88-vdW", "program": "VASP 6.6.1", "values": {"volume": 18.39, "a": 7.371, "b": 6.466, "c": 6.174}, "minus_measured": {"volume": 0.13, "a": -0.066, "b": 0.066, "c": 0.035}, "volume_above_measured_percent": 0.7}, {"method": "PBE+D3", "program": "our DFT code", "values": {"volume": 17.66, "a": 7.274, "b": 6.373, "c": 6.097}, "minus_measured": {"volume": -0.6, "a": -0.163, "b": -0.027, "c": -0.042}, "volume_above_measured_percent": -3.3, "vCPU_hours": 0.078, "longest_run": "Our DFT code, PBE+D3 single point with band energies (16 atoms, 36 k-points, bands at 72 k-points): 20 s on 4 vCPUs (AMD EPYC)"}, {"method": "rev-vdW-DF2", "program": "VASP 6.6.1", "values": {"volume": 18.11, "a": 7.338, "b": 6.428, "c": 6.144}, "minus_measured": {"volume": -0.15, "a": -0.099, "b": 0.028, "c": 0.005}, "volume_above_measured_percent": -0.8}, {"method": "revPBE+D3", "program": "our DFT code", "values": {"volume": 17.35, "a": 7.219, "b": 6.329, "c": 6.076}, "minus_measured": {"volume": -0.91, "a": -0.218, "b": -0.071, "c": -0.063}, "volume_above_measured_percent": -5.0, "vCPU_hours": 0.09, "longest_run": "Our DFT code, revPBE+D3 single point with band energies (16 atoms, 36 k-points, bands at 72 k-points): 26 s on 4 vCPUs (AMD EPYC)"}, {"method": "rVV10", "program": "VASP 6.6.1", "values": {"volume": 18.64, "a": 7.407, "b": 6.493, "c": 6.2}, "minus_measured": {"volume": 0.38, "a": -0.03, "b": 0.093, "c": 0.061}, "volume_above_measured_percent": 2.1}, {"method": "vdW-DF-cx", "program": "VASP 6.6.1", "values": {"volume": 17.79, "a": 7.296, "b": 6.384, "c": 6.11}, "minus_measured": {"volume": -0.47, "a": -0.141, "b": -0.016, "c": -0.029}, "volume_above_measured_percent": -2.6}, {"method": "vdW-DF2", "program": "VASP 6.6.1", "values": {"volume": 20.01, "a": 7.569, "b": 6.67, "c": 6.343}, "minus_measured": {"volume": 1.75, "a": 0.132, "b": 0.27, "c": 0.204}, "volume_above_measured_percent": 9.6}, {"method": "vdW-DF3-opt2", "program": "VASP 6.6.1", "values": {"volume": 18.02, "a": 7.325, "b": 6.415, "c": 6.134}, "minus_measured": {"volume": -0.24, "a": -0.112, "b": 0.015, "c": -0.005}, "volume_above_measured_percent": -1.3}], "meta-GGAs": [{"method": "LAK", "program": "VASP 6.6.1", "values": {"volume": 18.74, "a": 7.407, "b": 6.53, "c": 6.199}, "minus_measured": {"volume": 0.48, "a": -0.03, "b": 0.13, "c": 0.06}, "volume_above_measured_percent": 2.6}, {"method": "MS2", "program": "VASP 6.6.1", "values": {"volume": 17.85, "a": 7.295, "b": 6.404, "c": 6.115}, "minus_measured": {"volume": -0.41, "a": -0.142, "b": 0.004, "c": -0.024}, "volume_above_measured_percent": -2.2}, {"method": "OFR2", "program": "VASP 6.6.1", "values": {"volume": 17.68, "a": 7.282, "b": 6.374, "c": 6.094}, "minus_measured": {"volume": -0.58, "a": -0.155, "b": -0.026, "c": -0.045}, "volume_above_measured_percent": -3.2}, {"method": "revTPSS", "program": "VASP 6.6.1", "values": {"volume": 17.97, "a": 7.315, "b": 6.413, "c": 6.128}, "minus_measured": {"volume": -0.29, "a": -0.122, "b": 0.013, "c": -0.011}, "volume_above_measured_percent": -1.6}, {"method": "r²SCAN", "program": "our DFT code", "values": {"volume": 17.91, "a": 7.311, "b": 6.41, "c": 6.116}, "minus_measured": {"volume": -0.35, "a": -0.126, "b": 0.01, "c": -0.023}, "volume_above_measured_percent": -1.9, "vCPU_hours": 0.12, "longest_run": "Our DFT code, r²SCAN single point (16 atoms, 36 k-points, spin-polarised): 30 s on 4 vCPUs (AMD EPYC)"}, {"method": "r²SCAN", "program": "VASP 6.6.1", "values": {"volume": 17.91, "a": 7.314, "b": 6.406, "c": 6.115}, "minus_measured": {"volume": -0.35, "a": -0.123, "b": 0.006, "c": -0.024}, "volume_above_measured_percent": -1.9}, {"method": "r²SCAN", "program": "ABINIT 10.8.3", "values": {"volume": 17.94, "a": 7.316, "b": 6.412, "c": 6.12}, "minus_measured": {"volume": -0.32, "a": -0.121, "b": 0.012, "c": -0.019}, "volume_above_measured_percent": -1.7}, {"method": "r²SCAN+D3", "program": "our DFT code", "values": {"volume": 17.61, "a": 7.267, "b": 6.371, "c": 6.086}, "minus_measured": {"volume": -0.65, "a": -0.17, "b": -0.029, "c": -0.053}, "volume_above_measured_percent": -3.6, "vCPU_hours": 0.13, "longest_run": "Our DFT code, r²SCAN+D3 single point (16 atoms, 150 k-points): 22 s on 4 vCPUs (AMD EPYC)"}, {"method": "r²SCAN+D4", "program": "our DFT code", "values": {"volume": 17.69, "a": 7.279, "b": 6.383, "c": 6.093}, "minus_measured": {"volume": -0.57, "a": -0.158, "b": -0.017, "c": -0.046}, "volume_above_measured_percent": -3.1, "vCPU_hours": 0.15, "longest_run": "Our DFT code, r²SCAN+D4 single point (16 atoms, 150 k-points): 21 s on 4 vCPUs (AMD EPYC)"}, {"method": "r²SCAN+rVV10", "program": "our DFT code", "values": {"volume": 17.71, "a": 7.28, "b": 6.384, "c": 6.098}, "minus_measured": {"volume": -0.55, "a": -0.157, "b": -0.016, "c": -0.041}, "volume_above_measured_percent": -3.0, "vCPU_hours": 0.21, "longest_run": "Our DFT code, r²SCAN+rVV10 single point (16 atoms, 36 k-points, spin-polarised): 58 s on 4 vCPUs (AMD EPYC 7R43)"}, {"method": "r²SCAN-L", "program": "VASP 6.6.1", "values": {"volume": 18.03, "a": 7.318, "b": 6.427, "c": 6.134}, "minus_measured": {"volume": -0.23, "a": -0.119, "b": 0.027, "c": -0.005}, "volume_above_measured_percent": -1.3}, {"method": "SCAN", "program": "VASP 6.6.1", "values": {"volume": 17.77, "a": 7.298, "b": 6.389, "c": 6.099}, "minus_measured": {"volume": -0.49, "a": -0.139, "b": -0.011, "c": -0.04}, "volume_above_measured_percent": -2.7}], "hybrid functionals": [{"method": "B3LYP", "program": "our DFT code", "values": {"volume": 19.19, "a": 7.466, "b": 6.589, "c": 6.241}, "minus_measured": {"volume": 0.93, "a": 0.029, "b": 0.189, "c": 0.102}, "volume_above_measured_percent": 5.1, "vCPU_hours": 0.44, "longest_run": "Our DFT code, B3LYP relaxation (16 atoms, 3×3×3 k-mesh, 6 steps): 45 s on 16 vCPUs (AMD EPYC)"}, {"method": "HSE06", "program": "our DFT code", "values": {"volume": 18.33, "a": 7.358, "b": 6.48, "c": 6.151}, "minus_measured": {"volume": 0.07, "a": -0.079, "b": 0.08, "c": 0.012}, "volume_above_measured_percent": 0.4, "vCPU_hours": 0.43, "longest_run": "Our DFT code, r²SCAN single point (16 atoms, 150 k-points): 40 s on 4 vCPUs (Intel Xeon Platinum 8375C)"}, {"method": "HSE06+D3", "program": "our DFT code", "values": {"volume": 17.56, "a": 7.248, "b": 6.377, "c": 6.078}, "minus_measured": {"volume": -0.7, "a": -0.189, "b": -0.023, "c": -0.061}, "volume_above_measured_percent": -3.9, "vCPU_hours": 0.65, "longest_run": "Our DFT code, r²SCAN+rVV10 single point (16 atoms, 36 k-points, spin-polarised): 58 s on 4 vCPUs (AMD EPYC 7R43)"}, {"method": "HSEsol", "program": "our DFT code", "values": {"volume": 17.7, "a": 7.28, "b": 6.392, "c": 6.087}, "minus_measured": {"volume": -0.56, "a": -0.157, "b": -0.008, "c": -0.052}, "volume_above_measured_percent": -3.1, "vCPU_hours": 1.1, "longest_run": "Our DFT code, HSEsol relaxation (16 atoms, 3×3×3 k-mesh, 4 steps): 2.2 min on 16 vCPUs (AMD EPYC)"}, {"method": "PBE0", "program": "our DFT code", "values": {"volume": 18.29, "a": 7.352, "b": 6.475, "c": 6.148}, "minus_measured": {"volume": 0.03, "a": -0.085, "b": 0.075, "c": 0.009}, "volume_above_measured_percent": 0.2, "vCPU_hours": 0.81, "longest_run": "Our DFT code, PBE0 relaxation (16 atoms, 3×3×3 k-mesh, 5 steps): 93 s on 16 vCPUs (AMD EPYC)"}, {"method": "r²SCAN0", "program": "our DFT code", "values": {"volume": 18.07, "a": 7.316, "b": 6.45, "c": 6.126}, "minus_measured": {"volume": -0.19, "a": -0.121, "b": 0.05, "c": -0.013}, "volume_above_measured_percent": -1.1, "vCPU_hours": 0.57, "longest_run": "Our DFT code, r²SCAN0 single point with band energies (16 atoms, 36 k-points, bands at 1 k-point): 51 s on 16 vCPUs (Intel Xeon)"}, {"method": "r²SCANh", "program": "our DFT code", "values": {"volume": 17.97, "a": 7.315, "b": 6.424, "c": 6.119}, "minus_measured": {"volume": -0.29, "a": -0.122, "b": 0.024, "c": -0.02}, "volume_above_measured_percent": -1.6, "vCPU_hours": 0.52, "longest_run": "Our DFT code, r²SCANh single point with band energies (16 atoms, 36 k-points, bands at 1 k-point): 46 s on 16 vCPUs (Intel Xeon)"}]}}